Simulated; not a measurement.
{"formula": "LaH2", "space_group": "Fm-3m", "property": "cell", "units": {"volume": "Å³ per atom", "a": "Å"}, "notes": ["The measured volume is a single paper's, mostly at room temperature, and other papers' can differ from it by 1 or 2%.", "A calculated cell leaves out zero-point and thermal expansion, unless its method names them.", "The starting structure is a measured one from the Crystallography Open Database, with 3 atoms in the primitive cell.", "Each ground state has the lowest of a few collinear magnetic orders, which needn't be the real crystal's.", "A method without structure_from relaxed the crystal itself. Its time sums all of its runs on this crystal, with any search of magnetic orders. A method with structure_from starts from that ground state, whose runs its time leaves out, and so does one with relaxed_again_from, which then relaxes the crystal by its own method. Runs on elements and free atoms, which many crystals share, are mostly left out too. Machines differ, so like runs' times can differ severalfold. K-points are counted before symmetry."], "measured": [{"quantity": "volume", "value": 15.09, "conditions": "at an unlisted temperature", "source": "Zeitschrift für Physikalische Chemie (Frankfurt Am Main) 114, 45, 1979; COD 1538926"}, {"quantity": "a", "value": 5.658, "conditions": "at an unlisted temperature", "source": "Zeitschrift für Physikalische Chemie (Frankfurt Am Main) 114, 45, 1979; COD 1538926"}], "calculated": {"learned potentials": [{"method": "MACE-MPA-0 (a learned potential that was trained on PBE), at its own relaxed structure and not DFT's", "program": "UPET 0.3.1; MACE 0.3.16; ASE 3.30", "calculation": "a look by learned potentials", "values": {"volume": 14.77}, "minus_measured": {"volume": -0.32}, "vCPU_hours": 0.37, "longest_run": "The learned potentials MACE-MPA-0, PET-MAD, PET-OMat and PET-OMATPES, relaxation in each (4 atoms): 41 s on 4 vCPUs (AMD EPYC)", "time_is_shared_with": ["PET-MAD", "PET-OMATPES", "PET-OMat"]}, {"method": "PET-MAD (a learned potential that was trained on r²SCAN), at its own relaxed structure and not DFT's", "program": "UPET 0.3.1; MACE 0.3.16; ASE 3.30", "calculation": "a look by learned potentials", "values": {"volume": 15.22}, "minus_measured": {"volume": 0.13}, "vCPU_hours": 0.37, "longest_run": "The learned potentials MACE-MPA-0, PET-MAD, PET-OMat and PET-OMATPES, relaxation in each (4 atoms): 41 s on 4 vCPUs (AMD EPYC)", "time_is_shared_with": ["PET-OMATPES", "PET-OMat", "MACE-MPA-0"]}, {"method": "PET-OMat (a learned potential that was trained on PBE), at its own relaxed structure and not DFT's", "program": "UPET 0.3.1; MACE 0.3.16; ASE 3.30", "calculation": "a look by learned potentials", "values": {"volume": 15.05}, "minus_measured": {"volume": -0.04}, "vCPU_hours": 0.37, "longest_run": "The learned potentials MACE-MPA-0, PET-MAD, PET-OMat and PET-OMATPES, relaxation in each (4 atoms): 41 s on 4 vCPUs (AMD EPYC)", "time_is_shared_with": ["PET-MAD", "PET-OMATPES", "MACE-MPA-0"]}, {"method": "PET-OMATPES (a learned potential that was trained on r²SCAN), at its own relaxed structure and not DFT's", "program": "UPET 0.3.1; MACE 0.3.16; ASE 3.30", "calculation": "a look by learned potentials", "values": {"volume": 15.17}, "minus_measured": {"volume": 0.08}, "vCPU_hours": 0.37, "longest_run": "The learned potentials MACE-MPA-0, PET-MAD, PET-OMat and PET-OMATPES, relaxation in each (4 atoms): 41 s on 4 vCPUs (AMD EPYC)", "time_is_shared_with": ["PET-MAD", "PET-OMat", "MACE-MPA-0"]}], "the local density approximation": [{"method": "LDA", "program": "our DFT code", "values": {"volume": 14.3, "a": 5.557}, "minus_measured": {"volume": -0.79, "a": -0.101}, "volume_above_measured_percent": -5.3, "magnetic_order": "none", "vCPU_hours": 0.037, "longest_run": "Our DFT code, LDA relaxation (3 atoms, 17×17×17 k-mesh, 5 steps): 8 s on 4 vCPUs (Intel Xeon)"}], "GGAs": [{"method": "AM05", "program": "VASP 6.6.1", "values": {"volume": 14.69, "a": 5.606}, "minus_measured": {"volume": -0.4, "a": -0.052}, "volume_above_measured_percent": -2.7, "magnetic_order": "none"}, {"method": "BLYP", "program": "our DFT code", "values": {"volume": 15.72, "a": 5.736}, "minus_measured": {"volume": 0.63, "a": 0.078}, "volume_above_measured_percent": 4.2, "magnetic_order": "none", "vCPU_hours": 0.034, "longest_run": "Our DFT code, BLYP relaxation (3 atoms, 16×16×16 k-mesh, 4 steps): 7 s on 4 vCPUs (AMD EPYC)"}, {"method": "PBE", "program": "VASP 6.6.1", "values": {"volume": 15.1, "a": 5.659}, "minus_measured": {"volume": 0.01, "a": 0.001}, "volume_above_measured_percent": 0.1, "magnetic_order": "none"}, {"method": "PBE", "program": "our DFT code", "values": {"volume": 15.12, "a": 5.661}, "minus_measured": {"volume": 0.03, "a": 0.003}, "volume_above_measured_percent": 0.1, "magnetic_order": "none", "vCPU_hours": 0.037, "longest_run": "Our DFT code, PBE relaxation (3 atoms, 17×17×17 k-mesh, 5 steps): 8 s on 4 vCPUs (Intel Xeon)"}, {"method": "PBEsol", "program": "our DFT code", "values": {"volume": 14.59, "a": 5.595}, "minus_measured": {"volume": -0.5, "a": -0.063}, "volume_above_measured_percent": -3.3, "magnetic_order": "none", "vCPU_hours": 0.032, "longest_run": "Our DFT code, PBEsol relaxation (3 atoms, 17×17×17 k-mesh, 2 steps): 5 s on 4 vCPUs (AMD EPYC)"}, {"method": "PBEsol", "program": "VASP 6.6.1", "values": {"volume": 14.59, "a": 5.594}, "minus_measured": {"volume": -0.5, "a": -0.064}, "volume_above_measured_percent": -3.3, "magnetic_order": "none"}, {"method": "revPBE", "program": "our DFT code", "values": {"volume": 15.38, "a": 5.693}, "minus_measured": {"volume": 0.29, "a": 0.035}, "volume_above_measured_percent": 1.9, "magnetic_order": "none", "vCPU_hours": 0.056, "longest_run": "Our DFT code, revPBE relaxation (3 atoms, 17×17×17 k-mesh, 3 steps): 6 s on 4 vCPUs (AMD EPYC)"}, {"method": "RPBE", "program": "our DFT code", "values": {"volume": 15.48, "a": 5.706}, "minus_measured": {"volume": 0.39, "a": 0.048}, "volume_above_measured_percent": 2.6, "magnetic_order": "none", "vCPU_hours": 0.051, "longest_run": "Our DFT code, RPBE relaxation (3 atoms, 17×17×17 k-mesh, 2 steps): 6 s on 4 vCPUs (Intel Xeon)"}], "GGAs with dispersion forces": [{"method": "BEEF-vdW", "program": "VASP 6.6.1", "values": {"volume": 15.3, "a": 5.684}, "minus_measured": {"volume": 0.21, "a": 0.026}, "volume_above_measured_percent": 1.4, "magnetic_order": "none"}, {"method": "optB86b-vdW", "program": "VASP 6.6.1", "values": {"volume": 14.87, "a": 5.629}, "minus_measured": {"volume": -0.22, "a": -0.029}, "volume_above_measured_percent": -1.5, "magnetic_order": "none"}, {"method": "optB88-vdW", "program": "VASP 6.6.1", "values": {"volume": 15.03, "a": 5.65}, "minus_measured": {"volume": -0.06, "a": -0.008}, "volume_above_measured_percent": -0.4, "magnetic_order": "none"}, {"method": "PBE+D3", "program": "our DFT code", "values": {"volume": 14.64, "a": 5.601}, "minus_measured": {"volume": -0.45, "a": -0.057}, "volume_above_measured_percent": -3.0, "magnetic_order": "none", "vCPU_hours": 0.038, "longest_run": "Our DFT code, PBE+D3 relaxation (3 atoms, 17×17×17 k-mesh, 5 steps): 8 s on 4 vCPUs (AMD EPYC)"}, {"method": "rev-vdW-DF2", "program": "VASP 6.6.1", "values": {"volume": 14.9, "a": 5.634}, "minus_measured": {"volume": -0.19, "a": -0.024}, "volume_above_measured_percent": -1.3, "magnetic_order": "none"}, {"method": "revPBE+D3", "program": "our DFT code", "values": {"volume": 14.5, "a": 5.582}, "minus_measured": {"volume": -0.59, "a": -0.076}, "volume_above_measured_percent": -4.0, "magnetic_order": "none", "vCPU_hours": 0.061, "longest_run": "Our DFT code, revPBE+D3 relaxation (3 atoms, 17×17×17 k-mesh, 5 steps): 8 s on 4 vCPUs (Intel Xeon)"}, {"method": "rVV10", "program": "VASP 6.6.1", "values": {"volume": 15.33, "a": 5.687}, "minus_measured": {"volume": 0.24, "a": 0.029}, "volume_above_measured_percent": 1.6, "magnetic_order": "none"}, {"method": "vdW-DF-cx", "program": "VASP 6.6.1", "values": {"volume": 14.71, "a": 5.609}, "minus_measured": {"volume": -0.38, "a": -0.049}, "volume_above_measured_percent": -2.6, "magnetic_order": "none"}, {"method": "vdW-DF2", "program": "VASP 6.6.1", "values": {"volume": 16.04, "a": 5.774}, "minus_measured": {"volume": 0.95, "a": 0.116}, "volume_above_measured_percent": 6.3, "magnetic_order": "none"}, {"method": "vdW-DF3-opt2", "program": "VASP 6.6.1", "values": {"volume": 14.84, "a": 5.626}, "minus_measured": {"volume": -0.25, "a": -0.032}, "volume_above_measured_percent": -1.7, "magnetic_order": "none"}], "meta-GGAs": [{"method": "LAK", "program": "VASP 6.6.1", "values": {"volume": 15.77, "a": 5.741}, "minus_measured": {"volume": 0.68, "a": 0.083}, "volume_above_measured_percent": 4.5, "magnetic_order": "ferromagnetic, undecided"}, {"method": "MS2", "program": "VASP 6.6.1", "values": {"volume": 14.88, "a": 5.631}, "minus_measured": {"volume": -0.21, "a": -0.027}, "volume_above_measured_percent": -1.4, "magnetic_order": "none"}, {"method": "revTPSS", "program": "VASP 6.6.1", "values": {"volume": 14.97, "a": 5.642}, "minus_measured": {"volume": -0.12, "a": -0.016}, "volume_above_measured_percent": -0.8, "magnetic_order": "none"}, {"method": "r²SCAN", "program": "our DFT code", "values": {"volume": 15.16, "a": 5.666}, "minus_measured": {"volume": 0.07, "a": 0.008}, "volume_above_measured_percent": 0.4, "magnetic_order": "none", "vCPU_hours": 0.039, "longest_run": "Our DFT code, r²SCAN relaxation (3 atoms, 17×17×17 k-mesh, 5 steps): 10 s on 4 vCPUs (AMD EPYC)"}, {"method": "r²SCAN", "program": "VASP 6.6.1", "values": {"volume": 15.15, "a": 5.665}, "minus_measured": {"volume": 0.06, "a": 0.007}, "volume_above_measured_percent": 0.4, "magnetic_order": "none"}, {"method": "r²SCAN", "program": "ABINIT 10.8.3", "values": {"volume": 15.21, "a": 5.673}, "minus_measured": {"volume": 0.12, "a": 0.015}, "volume_above_measured_percent": 0.8, "magnetic_order": "none"}, {"method": "r²SCAN+D3", "program": "our DFT code", "values": {"volume": 14.94, "a": 5.638}, "minus_measured": {"volume": -0.15, "a": -0.02}, "volume_above_measured_percent": -1.0, "magnetic_order": "none", "vCPU_hours": 0.041, "longest_run": "Our DFT code, r²SCAN+D3 relaxation (3 atoms, 17×17×17 k-mesh, 5 steps): 9 s on 4 vCPUs (Intel Xeon)"}, {"method": "r²SCAN+D4", "program": "our DFT code", "values": {"volume": 14.92, "a": 5.636}, "minus_measured": {"volume": -0.17, "a": -0.022}, "volume_above_measured_percent": -1.2, "magnetic_order": "none", "vCPU_hours": 0.04, "longest_run": "Our DFT code, r²SCAN+D4 relaxation (3 atoms, 17×17×17 k-mesh, 5 steps): 9 s on 4 vCPUs (Intel Xeon)"}, {"method": "r²SCAN+rVV10", "program": "our DFT code", "values": {"volume": 15.0, "a": 5.647}, "minus_measured": {"volume": -0.09, "a": -0.011}, "volume_above_measured_percent": -0.6, "magnetic_order": "none", "vCPU_hours": 0.044, "longest_run": "Our DFT code, r²SCAN+rVV10 relaxation (3 atoms, 17×17×17 k-mesh, 5 steps): 9 s on 4 vCPUs (AMD EPYC)"}, {"method": "SCAN", "program": "VASP 6.6.1", "values": {"volume": 15.08, "a": 5.656}, "minus_measured": {"volume": -0.01, "a": -0.002}, "volume_above_measured_percent": -0.1, "magnetic_order": "none"}], "hybrid functionals": [{"method": "B3LYP", "program": "our DFT code", "values": {"volume": 15.54, "a": 5.714}, "minus_measured": {"volume": 0.45, "a": 0.056}, "volume_above_measured_percent": 3.0, "magnetic_order": "none", "vCPU_hours": 0.25, "longest_run": "Our DFT code, B3LYP relaxation (3 atoms, 8×8×8 k-mesh, 4 steps): 45 s on 16 vCPUs (Intel Xeon)"}, {"method": "HSE06", "program": "our DFT code", "values": {"volume": 15.05, "a": 5.653}, "minus_measured": {"volume": -0.04, "a": -0.005}, "volume_above_measured_percent": -0.3, "magnetic_order": "none", "vCPU_hours": 0.23, "longest_run": "Our DFT code, HSE06 relaxation (3 atoms, 8×8×8 k-mesh, 4 steps): 42 s on 16 vCPUs (Intel Xeon)"}, {"method": "HSE06", "program": "VASP 6.6.1", "values": {"volume": 15.0, "a": 5.647}, "minus_measured": {"volume": -0.09, "a": -0.011}, "volume_above_measured_percent": -0.6, "magnetic_order": "none"}, {"method": "HSE06+D3", "program": "our DFT code", "values": {"volume": 14.37, "a": 5.566}, "minus_measured": {"volume": -0.72, "a": -0.092}, "volume_above_measured_percent": -4.8, "magnetic_order": "none", "vCPU_hours": 0.28, "longest_run": "Our DFT code, HSE06+D3 relaxation (3 atoms, 8×8×8 k-mesh, 5 steps): 52 s on 16 vCPUs (Intel Xeon)"}, {"method": "HSEsol", "program": "our DFT code", "values": {"volume": 14.72, "a": 5.611}, "minus_measured": {"volume": -0.37, "a": -0.047}, "volume_above_measured_percent": -2.5, "magnetic_order": "none", "vCPU_hours": 0.28, "longest_run": "Our DFT code, HSEsol relaxation (3 atoms, 8×8×8 k-mesh, 5 steps): 52 s on 16 vCPUs (AMD EPYC)"}, {"method": "PBE0", "program": "our DFT code", "values": {"volume": 15.06, "a": 5.654}, "minus_measured": {"volume": -0.03, "a": -0.004}, "volume_above_measured_percent": -0.2, "magnetic_order": "none", "vCPU_hours": 0.24, "longest_run": "Our DFT code, PBE0 relaxation (3 atoms, 8×8×8 k-mesh, 4 steps): 44 s on 16 vCPUs (Intel Xeon)"}, {"method": "r²SCAN0", "program": "our DFT code", "values": {"volume": 15.16, "a": 5.666}, "minus_measured": {"volume": 0.07, "a": 0.008}, "volume_above_measured_percent": 0.4, "magnetic_order": "none", "vCPU_hours": 0.11, "longest_run": "Our DFT code, r²SCAN0 relaxation (3 atoms, 8×8×8 k-mesh, 2 steps): 15 s on 16 vCPUs (AMD EPYC)"}, {"method": "r²SCANh", "program": "our DFT code", "values": {"volume": 15.16, "a": 5.666}, "minus_measured": {"volume": 0.07, "a": 0.008}, "volume_above_measured_percent": 0.4, "magnetic_order": "none", "vCPU_hours": 0.1, "longest_run": "Our DFT code, r²SCANh relaxation (3 atoms, 8×8×8 k-mesh, 2 steps): 12 s on 16 vCPUs (AMD EPYC)"}]}, "without_a_value": [{"methods": ["r²SCAN-L in VASP"], "why": "Our set-up doesn't run it."}, {"methods": ["OFR2 in VASP"], "why": "Our set-up doesn't run it."}]}